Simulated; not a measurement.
{"formula": "Bi2Fe4O9", "space_group": "Pbam", "property": "magnetic order and moments", "units": {}, "notes": ["A real order can be non-collinear, or repeat over a longer distance than any of the few arrangements that are calculated.", "A calculated order is given here only by its sort, so an antiferromagnetic one may have another pattern than the measured one.", "The measured volume is a single paper's, mostly at room temperature, and other papers' can differ from it by 1 or 2%.", "The starting structure is a measured one from the Crystallography Open Database, with 30 atoms in the primitive cell.", "The ground states with a U are in r²SCAN+U (U = 2.5 eV on Fe) and PBE+U (U = 3.5 eV on Fe).", "Each ground state has the lowest of a few collinear magnetic orders, which needn't be the real crystal's.", "A method without structure_from relaxed the crystal itself. Its time sums all of its runs on this crystal, with any search of magnetic orders. A method with structure_from starts from that ground state, whose runs its time leaves out, and so does one with relaxed_again_from, which then relaxes the crystal by its own method. Runs on elements and free atoms, which many crystals share, are mostly left out too. Machines differ, so like runs' times can differ severalfold. K-points are counted before symmetry."], "caution": "Some of these results are doubtful; see the notes after them.", "measured": [{"quantity": "magnetic order", "value": "antiferromagnetic", "conditions": "in a noncollinear pattern, by neutron diffraction", "source": "quoted by Beauvois et al., arXiv:1909.09573, 2019"}], "calculated": {"the local density approximation": [{"method": "LDA, among collinear orders", "program": "our DFT code", "notes": ["The ground state's runs didn't search the filling of the open d or f shell, so a state of lower energy, perhaps with a gap, may have been missed."], "values": {"magnetic order": "antiferromagnetic"}, "volume_above_measured_percent": -11.4, "vCPU_hours": 26, "longest_run": "Our DFT code, LDA relaxation (30 atoms, 120 k-points, spin-polarised, 18 steps): 11 min on 16 vCPUs (AMD EPYC)"}], "GGAs": [{"method": "AM05, among collinear orders", "program": "VASP 6.6.1", "qualified_as": {"magnetic order": "its energy against the other sort of order wasn't established"}, "caution": "Some of these results are doubtful; see the notes after them.", "values": {"magnetic order": "antiferromagnetic"}, "volume_above_measured_percent": 0.1}, {"method": "BLYP, among collinear orders", "program": "our DFT code", "values": {"magnetic order": "antiferromagnetic"}, "volume_above_measured_percent": 9.2, "vCPU_hours": 21, "longest_run": "Our DFT code, BLYP single point with band energies (60 atoms, 60 k-points, bands at 43 k-points, spin-polarised): 3.4 min on 16 vCPUs (Intel Xeon)"}, {"method": "PBE, among collinear orders", "program": "VASP 6.6.1", "values": {"magnetic order": "antiferromagnetic"}, "volume_above_measured_percent": 4.7}, {"method": "PBE, among collinear orders", "program": "our DFT code", "values": {"magnetic order": "antiferromagnetic"}, "volume_above_measured_percent": 4.7, "vCPU_hours": 15, "longest_run": "Our DFT code, PBE relaxation (30 atoms, 120 k-points, spin-polarised, 10 steps): 2.3 min on 16 vCPUs (AMD EPYC)"}, {"method": "PBEsol, among collinear orders", "program": "our DFT code", "values": {"magnetic order": "antiferromagnetic"}, "volume_above_measured_percent": -1.2, "vCPU_hours": 9.8, "longest_run": "Our DFT code, PBEsol relaxation (60 atoms, 60 k-points, spin-polarised, 9 steps): 3.2 min on 16 vCPUs (AMD EPYC)"}, {"method": "PBEsol, among collinear orders", "program": "VASP 6.6.1", "values": {"magnetic order": "antiferromagnetic"}, "volume_above_measured_percent": -1.1}, {"method": "revPBE, among collinear orders", "program": "our DFT code", "values": {"magnetic order": "antiferromagnetic"}, "volume_above_measured_percent": 8.2, "vCPU_hours": 16, "longest_run": "Our DFT code, revPBE relaxation (30 atoms, 96 k-points, spin-polarised, 9 steps): 2.9 min on 16 vCPUs (AMD EPYC)"}, {"method": "RPBE, among collinear orders", "program": "our DFT code", "caution": "Some of these results are doubtful; see the notes after them.", "values": {"magnetic order": "antiferromagnetic"}, "volume_above_measured_percent": 9.4, "vCPU_hours": 16, "longest_run": "Our DFT code, RPBE single point with band energies (60 atoms, 54 k-points, bands at 12 k-points, spin-polarised): 2.3 min on 16 vCPUs (Intel Xeon)", "notes_on_the_results": {"notes": ["By our own fit to the orders' energies, the couplings compete. So a non-collinear order, which this search leaves out, may be lower on the undistorted crystal, although this order's distortion can make up for that."]}}], "GGAs with dispersion forces": [{"method": "BEEF-vdW, among collinear orders", "program": "VASP 6.6.1", "caution": "Some of these results are doubtful; see the notes after them.", "values": {"magnetic order": "antiferromagnetic"}, "volume_above_measured_percent": 6.9, "notes_on_the_results": {"notes": ["By our own fit to the orders' energies, the couplings compete. So a non-collinear order, which this search leaves out, may be lower on the undistorted crystal, although this order's distortion can make up for that."]}}, {"method": "optB86b-vdW, among collinear orders", "program": "VASP 6.6.1", "values": {"magnetic order": "antiferromagnetic"}, "volume_above_measured_percent": 0.6}, {"method": "optB88-vdW, among collinear orders", "program": "VASP 6.6.1", "qualified_as": {"magnetic order": "its energy against the other sort of order wasn't established"}, "caution": "Some of these results are doubtful; see the notes after them.", "values": {"magnetic order": "antiferromagnetic"}, "volume_above_measured_percent": 2.1, "notes_on_the_results": {"notes": ["Parallel spins stay a metal, where this order has a gap. They may have missed a filling of the orbitals that would give them one too, so the difference between the two may not be a coupling of the spins, and isn't counted as one."]}}, {"method": "PBE+D3, among collinear orders", "program": "our DFT code", "caution": "Some of these results are doubtful; see the notes after them.", "values": {"magnetic order": "antiferromagnetic"}, "volume_above_measured_percent": 1.4, "vCPU_hours": 25, "longest_run": "Our DFT code, PBE+D3 relaxation (60 atoms, 60 k-points, spin-polarised, 10 steps): 4.9 min on 16 vCPUs (AMD EPYC)", "notes_on_the_results": {"notes": ["By our own fit to the orders' energies, the couplings compete. So a non-collinear order, which this search leaves out, may be lower on the undistorted crystal, although this order's distortion can make up for that."]}}, {"method": "rev-vdW-DF2, among collinear orders", "program": "VASP 6.6.1", "values": {"magnetic order": "antiferromagnetic"}, "volume_above_measured_percent": 1.1}, {"method": "revPBE+D3, among collinear orders", "program": "our DFT code", "caution": "Some of these results are doubtful; see the notes after them.", "values": {"magnetic order": "antiferromagnetic"}, "volume_above_measured_percent": 1.6, "vCPU_hours": 22, "longest_run": "Our DFT code, revPBE+D3 relaxation (60 atoms, 64 k-points, spin-polarised, 10 steps): 5.3 min on 16 vCPUs (Intel Xeon)"}, {"method": "rVV10, among collinear orders", "program": "VASP 6.6.1", "values": {"magnetic order": "antiferromagnetic"}, "volume_above_measured_percent": 3.7}, {"method": "vdW-DF-cx, among collinear orders", "program": "VASP 6.6.1", "values": {"magnetic order": "antiferromagnetic"}, "volume_above_measured_percent": -0.7}, {"method": "vdW-DF2, among collinear orders", "program": "VASP 6.6.1", "values": {"magnetic order": "antiferromagnetic"}, "volume_above_measured_percent": 10.0}, {"method": "vdW-DF3-opt2, among collinear orders", "program": "VASP 6.6.1", "qualified_as": {"magnetic order": "undecided"}, "caution": "Some of these results are doubtful; see the notes after them.", "values": {"magnetic order": "antiferromagnetic"}, "volume_above_measured_percent": 1.0, "notes_on_the_results": {"notes": ["The order that is lowest in the list has no final run to set against this one, so the pattern of the opposed spins is in doubt.", "An earlier run with moments ended about 15 meV per atom below this state, in a state of the electrons that the final runs didn't find again. So the energy here is probably too high by about that, and the differences between the orders are in doubt and aren't counted as couplings."]}}], "meta-GGAs": [{"method": "LAK, among collinear orders", "program": "VASP 6.6.1", "values": {"magnetic order": "antiferromagnetic"}, "volume_above_measured_percent": 5.0}, {"method": "revTPSS, among collinear orders", "program": "VASP 6.6.1", "caution": "Some of these results are doubtful; see the notes after them.", "values": {"magnetic order": "antiferromagnetic"}, "volume_above_measured_percent": 1.4}, {"method": "r²SCAN+D3, among collinear orders", "program": "our DFT code", "caution": "Some of these results are doubtful; see the notes after them.", "values": {"magnetic order": "antiferromagnetic"}, "volume_above_measured_percent": 0.3, "vCPU_hours": 7.4, "longest_run": "Our DFT code, r²SCAN+D3 single point with band energies (60 atoms, 75 k-points, bands at 40 k-points, spin-polarised): 2.5 min on 16 vCPUs (AMD EPYC)"}, {"method": "r²SCAN+D4, among collinear orders", "program": "our DFT code", "caution": "Some of these results are doubtful; see the notes after them.", "values": {"magnetic order": "antiferromagnetic"}, "volume_above_measured_percent": 0.4, "vCPU_hours": 5.9, "longest_run": "Our DFT code, r²SCAN+D4 single point with band energies (60 atoms, 75 k-points, bands at 40 k-points, spin-polarised): 2.4 min on 16 vCPUs (AMD EPYC)"}, {"method": "r²SCAN+rVV10, among collinear orders", "program": "our DFT code", "caution": "Some of these results are doubtful; see the notes after them.", "values": {"magnetic order": "antiferromagnetic"}, "volume_above_measured_percent": 0.0, "vCPU_hours": 8.0, "longest_run": "Our DFT code, r²SCAN+rVV10 single point with band energies (60 atoms, 75 k-points, bands at 40 k-points, spin-polarised): 3.8 min on 16 vCPUs (AMD EPYC)"}, {"method": "r²SCAN, among collinear orders", "program": "our DFT code", "caution": "Some of these results are doubtful; see the notes after them.", "values": {"magnetic order": "antiferromagnetic"}, "volume_above_measured_percent": 1.6, "vCPU_hours": 6.8, "H100_GPU_hours": 0.0082, "longest_run": "Our DFT code, r²SCAN single point with band energies (60 atoms, 54 k-points, bands at 40 k-points, spin-polarised): 4.8 min on 16 vCPUs (Intel Xeon)"}, {"method": "r²SCAN, among collinear orders", "program": "VASP 6.6.1", "caution": "Some of these results are doubtful; see the notes after them.", "values": {"magnetic order": "antiferromagnetic"}, "volume_above_measured_percent": 1.7}], "functionals with a Hubbard U": [{"method": "PBE+U, among collinear orders", "program": "our DFT code", "values": {"magnetic order": "antiferromagnetic"}, "volume_above_measured_percent": 6.9, "vCPU_hours": 4.3, "longest_run": "Our DFT code, PBE+U single point with band energies (60 atoms, 54 k-points, bands at 40 k-points, spin-polarised): 4.2 min on 16 vCPUs (Intel Xeon)"}, {"method": "r²SCAN+U, among collinear orders", "program": "our DFT code", "caution": "Some of these results are doubtful; see the notes after them.", "values": {"magnetic order": "antiferromagnetic"}, "volume_above_measured_percent": 2.6, "vCPU_hours": 4.9, "longest_run": "Our DFT code, r²SCAN+U single point with band energies (60 atoms, 54 k-points, bands at 40 k-points, spin-polarised): 5.0 min on 16 vCPUs (Intel Xeon)"}], "hybrid functionals": [{"method": "B3LYP, among a few collinear orders from r²SCAN's search", "program": "our DFT code", "values": {"magnetic order": "antiferromagnetic"}, "volume_above_measured_percent": 6.1, "vCPU_hours": 15, "H100_GPU_hours": 0.0082, "longest_run": "Our DFT code, B3LYP single point (60 atoms, 4 k-points, spin-polarised): 4.7 min on 32 vCPUs (AMD EPYC)"}, {"method": "HSE06+D3, among a few collinear orders from r²SCAN's search", "program": "our DFT code", "caution": "Some of these results are doubtful; see the notes after them.", "values": {"magnetic order": "antiferromagnetic"}, "volume_above_measured_percent": -0.6, "vCPU_hours": 19, "longest_run": "Our DFT code, HSE06+D3 single point (60 atoms, 4 k-points, spin-polarised): 10 min on 32 vCPUs (AMD EPYC)"}, {"method": "HSE06, among a few collinear orders from r²SCAN's search", "program": "our DFT code", "values": {"magnetic order": "antiferromagnetic"}, "volume_above_measured_percent": 2.6, "vCPU_hours": 12, "H100_GPU_hours": 0.012, "longest_run": "Our DFT code, HSE06 single point (60 atoms, 4 k-points, spin-polarised): 5.2 min on 32 vCPUs (AMD EPYC)"}, {"method": "HSEsol, among a few collinear orders from r²SCAN's search", "program": "our DFT code", "values": {"magnetic order": "antiferromagnetic"}, "volume_above_measured_percent": -0.7, "vCPU_hours": 39, "H100_GPU_hours": 0.0082, "longest_run": "Our DFT code, HSEsol relaxation (60 atoms, 4 k-points, spin-polarised, 8 steps): 25 min on 32 vCPUs (AMD EPYC)"}, {"method": "PBE0, among a few collinear orders from r²SCAN's search", "program": "our DFT code", "values": {"magnetic order": "antiferromagnetic"}, "volume_above_measured_percent": 2.4, "vCPU_hours": 19, "H100_GPU_hours": 0.0082, "longest_run": "Our DFT code, PBE0 single point (60 atoms, 4 k-points, spin-polarised): 11 min on 32 vCPUs (Intel Xeon)"}, {"method": "r²SCAN0, among a few collinear orders from r²SCAN's search", "program": "our DFT code", "values": {"magnetic order": "antiferromagnetic"}, "volume_above_measured_percent": 0.5, "vCPU_hours": 16, "H100_GPU_hours": 0.0082, "longest_run": "Our DFT code, r²SCAN0 single point (60 atoms, 4 k-points, spin-polarised): 5.3 min on 32 vCPUs (AMD EPYC)"}, {"method": "r²SCANh, among a few collinear orders from r²SCAN's search", "program": "our DFT code", "values": {"magnetic order": "antiferromagnetic"}, "volume_above_measured_percent": 1.2, "vCPU_hours": 14, "H100_GPU_hours": 0.0082, "longest_run": "Our DFT code, r²SCANh single point (60 atoms, 4 k-points, spin-polarised): 5.4 min on 32 vCPUs (AMD EPYC)"}]}, "without_a_value": [{"methods": ["SCAN in VASP"], "why": "Our set-up doesn't run it."}, {"methods": ["r²SCAN in ABINIT"], "why": "It gave no result. Our own script stopped ABINIT's run of band energies, because its log had been silent for 30 minutes. But ABINIT logs only the first k-point of such a run, so it was probably still working. That is listed as an error, though the stop was ours."}, {"methods": ["r²SCAN-L in VASP"], "why": "Our set-up doesn't run it."}, {"methods": ["OFR2 in VASP"], "why": "Our set-up doesn't run it."}], "notes_on_the_results": {"notes_on_several_methods": [{"methods": ["AM05, among collinear orders", "MS2, among collinear orders", "revTPSS, among collinear orders", "r²SCAN+D3, among collinear orders", "r²SCAN+D4, among collinear orders", "r²SCAN+rVV10, among collinear orders", "r²SCAN, among collinear orders", "r²SCAN+U, among collinear orders"], "note": "By our own fit to the orders' energies, the couplings compete. So a non-collinear order, which this search leaves out, may be lower."}, {"methods": ["PBE+D3, among collinear orders", "revPBE+D3, among collinear orders", "r²SCAN+D3, among collinear orders", "HSE06+D3, among a few collinear orders from r²SCAN's search"], "note": "D3's coefficients change steeply with this crystal's size, which may have given it a false cell, energy, modulus or magnetic order."}]}}